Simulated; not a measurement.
{"formula": "Zr2Co", "space_group": "I4/mcm", "property": "Sommerfeld coefficient", "units": {"Sommerfeld coefficient": "mJ/(mol K²)"}, "notes": ["A measured coefficient includes the enhancement of the electrons' mass by phonons and by spin fluctuations.", "The measured volume is a single paper's, mostly at room temperature, and other papers' can differ from it by 1 or 2%.", "A value from a ground state's bands leaves out spin–orbit coupling.", "The starting structure is a measured one from the Crystallography Open Database, with 6 atoms in the primitive cell.", "Each ground state has the lowest of a few collinear magnetic orders, which needn't be the real crystal's.", "A method without structure_from relaxed the crystal itself. Its time sums all of its runs on this crystal, with any search of magnetic orders. A method with structure_from starts from that ground state, whose runs its time leaves out, and so does one with relaxed_again_from, which then relaxes the crystal by its own method. Runs on elements and free atoms, which many crystals share, are mostly left out too. Machines differ, so like runs' times can differ severalfold. K-points are counted before symmetry."], "measured": [{"quantity": "Sommerfeld coefficient", "value": 28, "conditions": "at a low temperature, by calorimetry", "source": "Fisk et al., Solid State Communications, 1974"}], "calculated": {"the local density approximation": [{"method": "LDA's bands alone, averaged over about 0.1 eV", "program": "our DFT code", "values": {"Sommerfeld coefficient": 9.16}, "minus_measured": {"Sommerfeld coefficient": -18.84}, "volume_above_measured_percent": -8.3, "magnetic_order": "none", "vCPU_hours": 0.15, "longest_run": "Our DFT code, LDA single point with band energies (6 atoms, 8×8×8 k-mesh, bands at 216 k-points): 20 s on 4 vCPUs (Intel Xeon)"}], "GGAs": [{"method": "BLYP's bands alone, averaged over about 0.1 eV", "program": "our DFT code", "values": {"Sommerfeld coefficient": 8.47}, "minus_measured": {"Sommerfeld coefficient": -19.53}, "volume_above_measured_percent": 3.1, "magnetic_order": "none", "vCPU_hours": 0.16, "longest_run": "Our DFT code, BLYP single point with band energies (6 atoms, 360 k-points, bands at 197 k-points): 20 s on 4 vCPUs (Intel Xeon)"}, {"method": "PBE's bands alone, averaged over about 0.1 eV", "program": "VASP 6.6.1", "values": {"Sommerfeld coefficient": 9.49}, "minus_measured": {"Sommerfeld coefficient": -18.51}, "volume_above_measured_percent": -1.0, "magnetic_order": "none"}, {"method": "PBE's bands alone, averaged over about 0.1 eV", "program": "our DFT code", "values": {"Sommerfeld coefficient": 9.51}, "minus_measured": {"Sommerfeld coefficient": -18.49}, "volume_above_measured_percent": -1.0, "magnetic_order": "none", "vCPU_hours": 0.16, "longest_run": "Our DFT code, PBE single point with band energies (6 atoms, 8×8×8 k-mesh, bands at 197 k-points): 20 s on 4 vCPUs (Intel Xeon)"}, {"method": "PBEsol's bands alone, averaged over about 0.1 eV", "program": "our DFT code", "values": {"Sommerfeld coefficient": 9.41}, "minus_measured": {"Sommerfeld coefficient": -18.59}, "volume_above_measured_percent": -5.3, "magnetic_order": "none", "vCPU_hours": 0.14, "longest_run": "Our DFT code, PBEsol single point with band energies (6 atoms, 8×8×8 k-mesh, bands at 197 k-points): 12 s on 4 vCPUs (AMD EPYC)"}, {"method": "PBEsol's bands alone, averaged over about 0.1 eV", "program": "VASP 6.6.1", "values": {"Sommerfeld coefficient": 9.28}, "minus_measured": {"Sommerfeld coefficient": -18.72}, "volume_above_measured_percent": -5.1, "magnetic_order": "none"}, {"method": "revPBE's bands alone, averaged over about 0.1 eV", "program": "our DFT code", "values": {"Sommerfeld coefficient": 9.37}, "minus_measured": {"Sommerfeld coefficient": -18.63}, "volume_above_measured_percent": 0.8, "magnetic_order": "none", "vCPU_hours": 0.16, "longest_run": "Our DFT code, revPBE single point with band energies (6 atoms, 360 k-points, bands at 197 k-points): 13 s on 4 vCPUs (AMD EPYC)"}, {"method": "RPBE's bands alone, averaged over about 0.1 eV", "program": "our DFT code", "values": {"Sommerfeld coefficient": 9.27}, "minus_measured": {"Sommerfeld coefficient": -18.73}, "volume_above_measured_percent": 1.6, "magnetic_order": "none", "vCPU_hours": 0.19, "longest_run": "Our DFT code, RPBE single point with band energies (6 atoms, 360 k-points, bands at 197 k-points): 20 s on 4 vCPUs (Intel Xeon)"}], "GGAs with dispersion forces": [{"method": "BEEF-vdW's bands alone, averaged over about 0.1 eV", "program": "VASP 6.6.1", "values": {"Sommerfeld coefficient": 9.79}, "minus_measured": {"Sommerfeld coefficient": -18.21}, "volume_above_measured_percent": -0.5, "magnetic_order": "none"}, {"method": "optB86b-vdW's bands alone, averaged over about 0.1 eV", "program": "VASP 6.6.1", "values": {"Sommerfeld coefficient": 9.42}, "minus_measured": {"Sommerfeld coefficient": -18.58}, "volume_above_measured_percent": -3.6, "magnetic_order": "none"}, {"method": "optB88-vdW's bands alone, averaged over about 0.1 eV", "program": "VASP 6.6.1", "values": {"Sommerfeld coefficient": 9.44}, "minus_measured": {"Sommerfeld coefficient": -18.56}, "volume_above_measured_percent": -2.2, "magnetic_order": "none"}, {"method": "PBE+D3's bands alone, averaged over about 0.1 eV", "program": "our DFT code", "values": {"Sommerfeld coefficient": 9.59}, "minus_measured": {"Sommerfeld coefficient": -18.41}, "volume_above_measured_percent": -5.1, "magnetic_order": "none", "vCPU_hours": 0.15, "longest_run": "Our DFT code, PBE+D3 single point with band energies (6 atoms, 8×8×8 k-mesh, bands at 197 k-points): 13 s on 4 vCPUs (AMD EPYC)"}, {"method": "rev-vdW-DF2's bands alone, averaged over about 0.1 eV", "program": "VASP 6.6.1", "values": {"Sommerfeld coefficient": 9.43}, "minus_measured": {"Sommerfeld coefficient": -18.57}, "volume_above_measured_percent": -3.4, "magnetic_order": "none"}, {"method": "revPBE+D3's bands alone, averaged over about 0.1 eV", "program": "our DFT code", "values": {"Sommerfeld coefficient": 9.55}, "minus_measured": {"Sommerfeld coefficient": -18.45}, "volume_above_measured_percent": -6.6, "magnetic_order": "none", "vCPU_hours": 0.15, "longest_run": "Our DFT code, revPBE+D3 single point with band energies (6 atoms, 8×8×8 k-mesh, bands at 197 k-points): 13 s on 4 vCPUs (AMD EPYC)"}, {"method": "rVV10's bands alone, averaged over about 0.1 eV", "program": "VASP 6.6.1", "values": {"Sommerfeld coefficient": 9.84}, "minus_measured": {"Sommerfeld coefficient": -18.16}, "volume_above_measured_percent": 0.5, "magnetic_order": "none"}, {"method": "vdW-DF-cx's bands alone, averaged over about 0.1 eV", "program": "VASP 6.6.1", "values": {"Sommerfeld coefficient": 9.32}, "minus_measured": {"Sommerfeld coefficient": -18.68}, "volume_above_measured_percent": -4.8, "magnetic_order": "none"}, {"method": "vdW-DF2's bands alone, averaged over about 0.1 eV", "program": "VASP 6.6.1", "values": {"Sommerfeld coefficient": 9.99}, "minus_measured": {"Sommerfeld coefficient": -18.01}, "volume_above_measured_percent": 5.0, "magnetic_order": "none"}, {"method": "vdW-DF3-opt2's bands alone, averaged over about 0.1 eV", "program": "VASP 6.6.1", "values": {"Sommerfeld coefficient": 9.4}, "minus_measured": {"Sommerfeld coefficient": -18.6}, "volume_above_measured_percent": -3.7, "magnetic_order": "none"}], "meta-GGAs": [{"method": "revTPSS's bands alone, averaged over about 0.1 eV", "program": "VASP 6.6.1", "values": {"Sommerfeld coefficient": 9.12}, "minus_measured": {"Sommerfeld coefficient": -18.88}, "volume_above_measured_percent": -4.0, "magnetic_order": "none"}, {"method": "r²SCAN's bands alone, averaged over about 0.1 eV", "program": "our DFT code", "qualified_as": {"Sommerfeld coefficient": "in its own antiferromagnetic order"}, "values": {"Sommerfeld coefficient": 5.98}, "minus_measured": {"Sommerfeld coefficient": -22.02}, "volume_above_measured_percent": 0.0, "magnetic_order": "antiferromagnetic", "vCPU_hours": 0.83, "longest_run": "Our DFT code, r²SCAN single point (12 atoms, 180 k-points, spin-polarised, light settings): 36 s on 16 vCPUs (Intel Xeon)"}, {"method": "r²SCAN's bands alone, averaged over about 0.1 eV", "program": "VASP 6.6.1", "qualified_as": {"Sommerfeld coefficient": "in its own antiferromagnetic order"}, "values": {"Sommerfeld coefficient": 6.09}, "minus_measured": {"Sommerfeld coefficient": -21.91}, "volume_above_measured_percent": 0.0, "magnetic_order": "antiferromagnetic"}, {"method": "r²SCAN+D3's bands alone, averaged over about 0.1 eV", "program": "our DFT code", "qualified_as": {"Sommerfeld coefficient": "in its own antiferromagnetic order"}, "values": {"Sommerfeld coefficient": 6.3}, "minus_measured": {"Sommerfeld coefficient": -21.7}, "volume_above_measured_percent": -2.0, "magnetic_order": "antiferromagnetic", "vCPU_hours": 1.2, "longest_run": "Our DFT code, r²SCAN+D3 single point (6 atoms, 7×7×7 k-mesh, spin-polarised, light settings): 68 s on 4 vCPUs (AMD EPYC)"}, {"method": "r²SCAN+D4's bands alone, averaged over about 0.1 eV", "program": "our DFT code", "qualified_as": {"Sommerfeld coefficient": "in its own antiferromagnetic order"}, "values": {"Sommerfeld coefficient": 6.06}, "minus_measured": {"Sommerfeld coefficient": -21.94}, "volume_above_measured_percent": -0.6, "magnetic_order": "antiferromagnetic", "vCPU_hours": 1.2, "longest_run": "Our DFT code, r²SCAN+D4 single point (24 atoms, 72 k-points, spin-polarised, light settings): 48 s on 16 vCPUs (Intel Xeon)"}, {"method": "r²SCAN+rVV10's bands alone, averaged over about 0.1 eV", "program": "our DFT code", "qualified_as": {"Sommerfeld coefficient": "in its own antiferromagnetic order"}, "values": {"Sommerfeld coefficient": 6.14}, "minus_measured": {"Sommerfeld coefficient": -21.86}, "volume_above_measured_percent": -1.2, "magnetic_order": "antiferromagnetic", "vCPU_hours": 1.0, "longest_run": "Our DFT code, r²SCAN+rVV10 single point (6 atoms, 7×7×7 k-mesh, spin-polarised, light settings): 1.7 min on 4 vCPUs (AMD EPYC)"}]}, "without_a_value": [{"methods": ["AM05 in VASP", "OFR2 in VASP"], "why": "It gave no result. The electrons did not reach self-consistency."}, {"methods": ["LAK in VASP", "MS2 in VASP"], "why": "It gave no result. The electrons settled in another state when the bands were calculated."}, {"methods": ["PBE+U in our DFT code"], "why": "Our set-up doesn't run it: PBE+U's Hubbard U and elements' energies were fitted to oxides, and don't hold in an alloy."}, {"methods": ["SCAN in VASP"], "why": "Our set-up doesn't run it."}]}